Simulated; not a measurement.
{"formula": "ZnTe", "space_group": "F-43m", "property": "thermal expansion", "units": {"linear thermal expansion": "10⁻⁶/K"}, "notes": ["The starting structure is a measured one from the Crystallography Open Database, with 2 atoms in the primitive cell.", "A method without structure_from relaxed the crystal itself. Its time sums all of its runs on this crystal, with any search of magnetic orders. A method with structure_from starts from that ground state, whose runs its time leaves out, and so does one with relaxed_again_from, which then relaxes the crystal by its own method. Runs on elements and free atoms, which many crystals share, are mostly left out too. Machines differ, so like runs' times can differ severalfold. K-points are counted before symmetry."], "notes_on_several_methods": [{"methods": "all", "note": "This first-order formula was chosen here over the full quasi-harmonic one because it matched measured expansions better, and this crystal may have been among those compared."}], "measured": [{"quantity": "linear thermal expansion", "value": 8.33, "conditions": "at 300 K", "source": "quoted by Adachi, Properties of Semiconductor Alloys, 2009"}], "calculated": {"learned potentials": [{"method": "PET-MAD, quasi-harmonic to first order, on a structure that the potential relaxed and DFT didn't, at 300 K", "program": "the learned potential PET-MAD", "relaxed_again_from": "r²SCAN+rVV10", "calculation": "quasi-harmonic phonons in a learned potential", "values": {"linear thermal expansion": 8.6}, "minus_measured": {"linear thermal expansion": 0.27}, "vCPU_hours": 0.043, "longest_run": "The learned potential PET-MAD, relaxation, and quasi-harmonic phonons in supercells (2-atom unit cell): 31 s on 4 vCPUs (AMD EPYC)"}, {"method": "PET-OMAD, quasi-harmonic to first order, on a structure that the potential relaxed and DFT didn't, at 300 K", "program": "the learned potential PET-OMAD", "relaxed_again_from": "r²SCAN+rVV10", "calculation": "quasi-harmonic phonons in a learned potential", "values": {"linear thermal expansion": 8.68}, "minus_measured": {"linear thermal expansion": 0.35}, "vCPU_hours": 0.033, "longest_run": "The learned potential PET-OMAD, relaxation, and quasi-harmonic phonons in supercells (2-atom unit cell): 23 s on 4 vCPUs (AMD EPYC)"}, {"method": "PET-OMat, quasi-harmonic to first order, on a structure that the potential relaxed and DFT didn't, at 300 K", "program": "the learned potential PET-OMat", "relaxed_again_from": "r²SCAN+rVV10", "calculation": "quasi-harmonic phonons in a learned potential", "values": {"linear thermal expansion": 6.8}, "minus_measured": {"linear thermal expansion": -1.53}, "vCPU_hours": 0.037, "longest_run": "The learned potential PET-OMat, relaxation, and quasi-harmonic phonons in supercells (2-atom unit cell): 25 s on 4 vCPUs (AMD EPYC)"}], "GGAs": [{"method": "PBEsol, quasi-harmonic to first order, at 300 K, on the crystal relaxed again in that", "program": "The DFT code; the learned potential PET-OMAD; the learned potential PET-MAD; the learned potential PET-OMat", "relaxed_again_from": "r²SCAN+rVV10", "calculation": "quasi-harmonic phonons", "notes": ["Learned potentials only chose its wavevectors and screened its stability."], "values": {"linear thermal expansion": 8.32}, "minus_measured": {"linear thermal expansion": -0.01}, "vCPU_hours": 2.3, "longest_run": "PBEsol single point (12 atoms, 84 k-points): 80 s on 4 vCPUs (Intel Xeon)"}], "meta-GGAs": [{"method": "r²SCAN+rVV10, quasi-harmonic to first order, at 300 K", "program": "The DFT code; the learned potential PET-OMAD; the learned potential PET-MAD; the learned potential PET-OMat", "structure_from": "r²SCAN+rVV10", "calculation": "quasi-harmonic phonons", "notes": ["Learned potentials only chose its wavevectors and screened its stability."], "values": {"linear thermal expansion": 8.18}, "minus_measured": {"linear thermal expansion": -0.15}, "vCPU_hours": 20, "longest_run": "r²SCAN+rVV10 single point (8 atoms, 112 k-points): 5.2 min on 4 vCPUs (Intel Xeon)"}]}}